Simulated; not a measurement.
{"formula": "Rb2S", "space_group": "Fm-3m", "property": "cell", "units": {"volume": "Å³ per atom", "a": "Å"}, "notes": ["The measured volume is a single paper's, mostly at room temperature, and other papers' can differ from it by 1 or 2%.", "A calculated cell leaves out zero-point and thermal expansion, unless its method names them.", "The starting structure is a measured one from the Crystallography Open Database, with 3 atoms in the primitive cell.", "A method without structure_from relaxed the crystal itself. Its time sums all of its runs on this crystal, with any search of magnetic orders. A method with structure_from starts from that ground state, whose runs its time leaves out, and so does one with relaxed_again_from, which then relaxes the crystal by its own method. Runs on elements and free atoms, which many crystals share, are mostly left out too. Machines differ, so like runs' times can differ severalfold. K-points are counted before symmetry."], "measured": [{"quantity": "volume", "value": 37.31, "conditions": "at an unlisted temperature", "source": "Wyckoff, Crystal Structures, volume 1, 1963; COD 9009068"}, {"quantity": "a", "value": 7.65, "conditions": "at an unlisted temperature", "source": "Wyckoff, Crystal Structures, volume 1, 1963; COD 9009068"}], "calculated": {"learned potentials": [{"method": "MACE-MPA-0 (a learned potential that was trained on PBE), at its own relaxed structure and not DFT's", "program": "UPET 0.3.1; MACE 0.3.16; ASE 3.30", "calculation": "a look by learned potentials", "values": {"volume": 39.86}, "minus_measured": {"volume": 2.55}, "vCPU_hours": 0.38, "longest_run": "The learned potentials MACE-MPA-0, PET-MAD, PET-OMat and PET-OMATPES, relaxation in each (32 atoms): 1.9 min on 4 vCPUs (AMD EPYC)", "time_is_shared_with": ["PET-MAD", "PET-OMATPES", "PET-OMat"]}, {"method": "PET-MAD (a learned potential that was trained on r²SCAN), at its own relaxed structure and not DFT's", "program": "UPET 0.3.1; MACE 0.3.16; ASE 3.30", "calculation": "a look by learned potentials", "values": {"volume": 38.86}, "minus_measured": {"volume": 1.55}, "vCPU_hours": 0.38, "longest_run": "The learned potentials MACE-MPA-0, PET-MAD, PET-OMat and PET-OMATPES, relaxation in each (32 atoms): 1.9 min on 4 vCPUs (AMD EPYC)", "time_is_shared_with": ["PET-OMATPES", "PET-OMat", "MACE-MPA-0"]}, {"method": "PET-OMat (a learned potential that was trained on PBE), at its own relaxed structure and not DFT's", "program": "UPET 0.3.1; MACE 0.3.16; ASE 3.30", "calculation": "a look by learned potentials", "values": {"volume": 40.09}, "minus_measured": {"volume": 2.78}, "vCPU_hours": 0.38, "longest_run": "The learned potentials MACE-MPA-0, PET-MAD, PET-OMat and PET-OMATPES, relaxation in each (32 atoms): 1.9 min on 4 vCPUs (AMD EPYC)", "time_is_shared_with": ["PET-MAD", "PET-OMATPES", "MACE-MPA-0"]}, {"method": "PET-OMATPES (a learned potential that was trained on r²SCAN), at its own relaxed structure and not DFT's", "program": "UPET 0.3.1; MACE 0.3.16; ASE 3.30", "calculation": "a look by learned potentials", "values": {"volume": 39.31}, "minus_measured": {"volume": 2.0}, "vCPU_hours": 0.38, "longest_run": "The learned potentials MACE-MPA-0, PET-MAD, PET-OMat and PET-OMATPES, relaxation in each (32 atoms): 1.9 min on 4 vCPUs (AMD EPYC)", "time_is_shared_with": ["PET-MAD", "PET-OMat", "MACE-MPA-0"]}], "the local density approximation": [{"method": "LDA", "program": "our DFT code", "values": {"volume": 35.47, "a": 7.523}, "minus_measured": {"volume": -1.84, "a": -0.127}, "volume_above_measured_percent": -4.9, "vCPU_hours": 0.017, "longest_run": "Our DFT code, LDA single point (3 atoms, 5×5×5 k-mesh, spin-polarised): 3 s on 4 vCPUs (AMD EPYC)"}], "GGAs": [{"method": "AM05", "program": "VASP 6.6.1", "values": {"volume": 39.04, "a": 7.766}, "minus_measured": {"volume": 1.73, "a": 0.116}, "volume_above_measured_percent": 4.6}, {"method": "BLYP", "program": "our DFT code", "values": {"volume": 42.36, "a": 7.981}, "minus_measured": {"volume": 5.05, "a": 0.331}, "volume_above_measured_percent": 13.5, "vCPU_hours": 0.017, "longest_run": "Our DFT code, BLYP relaxation (3 atoms, 5×5×5 k-mesh, 5 steps): 4 s on 4 vCPUs (AMD EPYC)"}, {"method": "PBE", "program": "VASP 6.6.1", "values": {"volume": 40.07, "a": 7.834}, "minus_measured": {"volume": 2.76, "a": 0.184}, "volume_above_measured_percent": 7.4}, {"method": "PBE", "program": "our DFT code", "values": {"volume": 40.05, "a": 7.833}, "minus_measured": {"volume": 2.74, "a": 0.183}, "volume_above_measured_percent": 7.3, "vCPU_hours": 0.018, "longest_run": "Our DFT code, PBE relaxation (3 atoms, 5×5×5 k-mesh, 4 steps): 4 s on 4 vCPUs (AMD EPYC)"}, {"method": "PBEsol", "program": "our DFT code", "values": {"volume": 37.65, "a": 7.673}, "minus_measured": {"volume": 0.34, "a": 0.023}, "volume_above_measured_percent": 0.9, "vCPU_hours": 0.016, "longest_run": "Our DFT code, PBEsol single point (3 atoms, 5×5×5 k-mesh, spin-polarised): 3 s on 4 vCPUs (AMD EPYC)"}, {"method": "PBEsol", "program": "VASP 6.6.1", "values": {"volume": 37.68, "a": 7.676}, "minus_measured": {"volume": 0.37, "a": 0.026}, "volume_above_measured_percent": 1.0}, {"method": "revPBE", "program": "our DFT code", "values": {"volume": 42.36, "a": 7.981}, "minus_measured": {"volume": 5.05, "a": 0.331}, "volume_above_measured_percent": 13.5, "vCPU_hours": 0.018, "longest_run": "Our DFT code, revPBE relaxation (3 atoms, 5×5×5 k-mesh, 5 steps): 4 s on 4 vCPUs (AMD EPYC)"}, {"method": "RPBE", "program": "our DFT code", "values": {"volume": 42.97, "a": 8.019}, "minus_measured": {"volume": 5.66, "a": 0.369}, "volume_above_measured_percent": 15.2, "vCPU_hours": 0.017, "longest_run": "Our DFT code, RPBE single point (3 atoms, 5×5×5 k-mesh, spin-polarised): 3 s on 4 vCPUs (AMD EPYC)"}], "GGAs with dispersion forces": [{"method": "BEEF-vdW", "program": "VASP 6.6.1", "values": {"volume": 41.15, "a": 7.904}, "minus_measured": {"volume": 3.84, "a": 0.254}, "volume_above_measured_percent": 10.3}, {"method": "optB86b-vdW", "program": "VASP 6.6.1", "values": {"volume": 38.09, "a": 7.703}, "minus_measured": {"volume": 0.78, "a": 0.053}, "volume_above_measured_percent": 2.1}, {"method": "optB88-vdW", "program": "VASP 6.6.1", "values": {"volume": 38.34, "a": 7.72}, "minus_measured": {"volume": 1.03, "a": 0.07}, "volume_above_measured_percent": 2.8}, {"method": "PBE+D3", "program": "our DFT code", "values": {"volume": 38.16, "a": 7.708}, "minus_measured": {"volume": 0.85, "a": 0.058}, "volume_above_measured_percent": 2.3, "vCPU_hours": 0.019, "longest_run": "Our DFT code, PBE+D3 relaxation (3 atoms, 5×5×5 k-mesh, 5 steps): 4 s on 4 vCPUs (AMD EPYC)"}, {"method": "rev-vdW-DF2", "program": "VASP 6.6.1", "values": {"volume": 38.39, "a": 7.723}, "minus_measured": {"volume": 1.08, "a": 0.073}, "volume_above_measured_percent": 2.9}, {"method": "revPBE+D3", "program": "our DFT code", "values": {"volume": 38.93, "a": 7.759}, "minus_measured": {"volume": 1.62, "a": 0.109}, "volume_above_measured_percent": 4.3, "vCPU_hours": 0.018, "longest_run": "Our DFT code, revPBE+D3 single point (3 atoms, 5×5×5 k-mesh, spin-polarised): 3 s on 4 vCPUs (AMD EPYC)"}, {"method": "rVV10", "program": "VASP 6.6.1", "values": {"volume": 38.71, "a": 7.745}, "minus_measured": {"volume": 1.4, "a": 0.095}, "volume_above_measured_percent": 3.8}, {"method": "vdW-DF-cx", "program": "VASP 6.6.1", "values": {"volume": 38.16, "a": 7.708}, "minus_measured": {"volume": 0.85, "a": 0.058}, "volume_above_measured_percent": 2.3}, {"method": "vdW-DF2", "program": "VASP 6.6.1", "values": {"volume": 41.09, "a": 7.9}, "minus_measured": {"volume": 3.78, "a": 0.25}, "volume_above_measured_percent": 10.1}, {"method": "vdW-DF3-opt2", "program": "VASP 6.6.1", "values": {"volume": 37.9, "a": 7.69}, "minus_measured": {"volume": 0.59, "a": 0.04}, "volume_above_measured_percent": 1.6}], "meta-GGAs": [{"method": "LAK", "program": "VASP 6.6.1", "values": {"volume": 38.68, "a": 7.743}, "minus_measured": {"volume": 1.37, "a": 0.093}, "volume_above_measured_percent": 3.7}, {"method": "MS2", "program": "VASP 6.6.1", "values": {"volume": 38.24, "a": 7.713}, "minus_measured": {"volume": 0.93, "a": 0.063}, "volume_above_measured_percent": 2.5}, {"method": "revTPSS", "program": "VASP 6.6.1", "values": {"volume": 39.72, "a": 7.811}, "minus_measured": {"volume": 2.41, "a": 0.161}, "volume_above_measured_percent": 6.5}, {"method": "r²SCAN", "program": "our DFT code", "values": {"volume": 39.09, "a": 7.77}, "minus_measured": {"volume": 1.78, "a": 0.12}, "volume_above_measured_percent": 4.8, "vCPU_hours": 0.019, "longest_run": "Our DFT code, r²SCAN relaxation (3 atoms, 7×7×7 k-mesh, 2 steps): 4 s on 4 vCPUs (AMD EPYC)"}, {"method": "r²SCAN", "program": "VASP 6.6.1", "values": {"volume": 39.13, "a": 7.772}, "minus_measured": {"volume": 1.82, "a": 0.122}, "volume_above_measured_percent": 4.9}, {"method": "r²SCAN", "program": "ABINIT 10.8.3", "values": {"volume": 39.43, "a": 7.792}, "minus_measured": {"volume": 2.12, "a": 0.142}, "volume_above_measured_percent": 5.7}, {"method": "r²SCAN+D3", "program": "our DFT code", "values": {"volume": 38.16, "a": 7.708}, "minus_measured": {"volume": 0.85, "a": 0.058}, "volume_above_measured_percent": 2.3, "vCPU_hours": 0.02, "longest_run": "Our DFT code, r²SCAN+D3 relaxation (3 atoms, 5×5×5 k-mesh, 4 steps): 4 s on 4 vCPUs (AMD EPYC)"}, {"method": "r²SCAN+D4", "program": "our DFT code", "values": {"volume": 38.71, "a": 7.745}, "minus_measured": {"volume": 1.4, "a": 0.095}, "volume_above_measured_percent": 3.8, "vCPU_hours": 0.019, "longest_run": "Our DFT code, r²SCAN+D4 relaxation (3 atoms, 5×5×5 k-mesh, 4 steps): 4 s on 4 vCPUs (AMD EPYC)"}, {"method": "r²SCAN+rVV10", "program": "our DFT code", "values": {"volume": 38.15, "a": 7.707}, "minus_measured": {"volume": 0.84, "a": 0.057}, "volume_above_measured_percent": 2.3, "vCPU_hours": 0.024, "longest_run": "Our DFT code, r²SCAN+rVV10 relaxation (3 atoms, 5×5×5 k-mesh, 4 steps): 6 s on 4 vCPUs (AMD EPYC)"}], "hybrid functionals": [{"method": "B3LYP", "program": "our DFT code", "values": {"volume": 40.96, "a": 7.892}, "minus_measured": {"volume": 3.65, "a": 0.242}, "volume_above_measured_percent": 9.8, "vCPU_hours": 0.096, "longest_run": "Our DFT code, B3LYP relaxation (3 atoms, 4×4×4 k-mesh, 4 steps): 11 s on 16 vCPUs (Intel Xeon)"}, {"method": "HSE06", "program": "our DFT code", "values": {"volume": 39.28, "a": 7.782}, "minus_measured": {"volume": 1.97, "a": 0.132}, "volume_above_measured_percent": 5.3, "vCPU_hours": 0.11, "longest_run": "Our DFT code, HSE06 relaxation (3 atoms, 4×4×4 k-mesh, 4 steps): 14 s on 16 vCPUs (Intel Xeon)"}, {"method": "HSE06", "program": "VASP 6.6.1", "values": {"volume": 39.29, "a": 7.783}, "minus_measured": {"volume": 1.98, "a": 0.133}, "volume_above_measured_percent": 5.3}, {"method": "HSE06+D3", "program": "our DFT code", "values": {"volume": 36.45, "a": 7.591}, "minus_measured": {"volume": -0.86, "a": -0.059}, "volume_above_measured_percent": -2.3, "vCPU_hours": 0.11, "longest_run": "Our DFT code, HSE06 single point with band energies (3 atoms, 5×5×5 k-mesh, bands at 1 k-point): 11 s on 16 vCPUs (AMD EPYC)"}, {"method": "HSEsol", "program": "our DFT code", "values": {"volume": 37.53, "a": 7.665}, "minus_measured": {"volume": 0.22, "a": 0.015}, "volume_above_measured_percent": 0.6, "vCPU_hours": 0.13, "longest_run": "Our DFT code, HSEsol relaxation (3 atoms, 4×4×4 k-mesh, 4 steps): 16 s on 16 vCPUs (AMD EPYC)"}, {"method": "PBE0", "program": "our DFT code", "values": {"volume": 39.2, "a": 7.777}, "minus_measured": {"volume": 1.89, "a": 0.127}, "volume_above_measured_percent": 5.1, "vCPU_hours": 0.1, "longest_run": "Our DFT code, PBE0 single point with band energies (3 atoms, 5×5×5 k-mesh, bands at 1 k-point): 9 s on 16 vCPUs (AMD EPYC)"}, {"method": "r²SCAN0", "program": "our DFT code", "values": {"volume": 38.74, "a": 7.746}, "minus_measured": {"volume": 1.43, "a": 0.096}, "volume_above_measured_percent": 3.8, "vCPU_hours": 0.12, "longest_run": "Our DFT code, r²SCAN0 single point with band energies (3 atoms, 5×5×5 k-mesh, bands at 1 k-point): 12 s on 16 vCPUs (AMD EPYC)"}, {"method": "r²SCANh", "program": "our DFT code", "values": {"volume": 38.96, "a": 7.761}, "minus_measured": {"volume": 1.65, "a": 0.111}, "volume_above_measured_percent": 4.4, "vCPU_hours": 0.11, "longest_run": "Our DFT code, r²SCANh single point with band energies (3 atoms, 5×5×5 k-mesh, bands at 1 k-point): 11 s on 16 vCPUs (Intel Xeon)"}]}, "without_a_value": [{"methods": ["SCAN in VASP"], "why": "Our set-up doesn't run it."}, {"methods": ["r²SCAN-L in VASP"], "why": "Our set-up doesn't run it."}, {"methods": ["OFR2 in VASP"], "why": "Our set-up doesn't run it."}]}